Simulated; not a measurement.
{"formula": "ZrPd3", "space_group": "P6_3/mmc", "property": "cell", "units": {"volume": "Å³ per atom", "a": "Å", "c": "Å"}, "notes": ["The measured volume is a single paper's, mostly at room temperature, and other papers' can differ from it by 1 or 2%.", "A calculated cell leaves out zero-point and thermal expansion, unless its method names them.", "The starting structure is a measured one from the Crystallography Open Database, with 16 atoms in the primitive cell.", "A method without structure_from relaxed the crystal itself. Its time sums all of its runs on this crystal, with any search of magnetic orders. A method with structure_from starts from that ground state, whose runs its time leaves out, and so does one with relaxed_again_from, which then relaxes the crystal by its own method. Runs on elements and free atoms, which many crystals share, are mostly left out too. Machines differ, so like runs' times can differ severalfold. K-points are counted before symmetry."], "measured": [{"quantity": "volume", "value": 15.74, "conditions": "at an unlisted temperature", "source": "Transactions of the Metallurgical Society of AIME 215, 976, 1959; COD 1523504"}, {"quantity": "a", "value": 5.612, "conditions": "at an unlisted temperature", "source": "Transactions of the Metallurgical Society of AIME 215, 976, 1959; COD 1523504"}, {"quantity": "c", "value": 9.235, "conditions": "at an unlisted temperature", "source": "Transactions of the Metallurgical Society of AIME 215, 976, 1959; COD 1523504"}], "calculated": {"learned potentials": [{"method": "MACE-MPA-0 (a learned potential that was trained on PBE), at its own relaxed structure and not DFT's", "program": "UPET 0.3.1; MACE 0.3.16; ASE 3.30", "calculation": "a look by learned potentials", "values": {"volume": 16.43}, "minus_measured": {"volume": 0.69}, "vCPU_hours": 0.31, "longest_run": "The learned potentials MACE-MPA-0, PET-MAD, PET-OMat and PET-OMATPES, relaxation in each (29 atoms): 47 s on 4 vCPUs (AMD EPYC)", "time_is_shared_with": ["PET-MAD", "PET-OMATPES", "PET-OMat"]}, {"method": "PET-MAD (a learned potential that was trained on r²SCAN), at its own relaxed structure and not DFT's", "program": "UPET 0.3.1; MACE 0.3.16; ASE 3.30", "calculation": "a look by learned potentials", "values": {"volume": 16.04}, "minus_measured": {"volume": 0.3}, "vCPU_hours": 0.31, "longest_run": "The learned potentials MACE-MPA-0, PET-MAD, PET-OMat and PET-OMATPES, relaxation in each (29 atoms): 47 s on 4 vCPUs (AMD EPYC)", "time_is_shared_with": ["PET-OMATPES", "PET-OMat", "MACE-MPA-0"]}, {"method": "PET-OMat (a learned potential that was trained on PBE), at its own relaxed structure and not DFT's", "program": "UPET 0.3.1; MACE 0.3.16; ASE 3.30", "calculation": "a look by learned potentials", "values": {"volume": 16.33}, "minus_measured": {"volume": 0.59}, "vCPU_hours": 0.31, "longest_run": "The learned potentials MACE-MPA-0, PET-MAD, PET-OMat and PET-OMATPES, relaxation in each (29 atoms): 47 s on 4 vCPUs (AMD EPYC)", "time_is_shared_with": ["PET-MAD", "PET-OMATPES", "MACE-MPA-0"]}, {"method": "PET-OMATPES (a learned potential that was trained on r²SCAN), at its own relaxed structure and not DFT's", "program": "UPET 0.3.1; MACE 0.3.16; ASE 3.30", "calculation": "a look by learned potentials", "values": {"volume": 16.04}, "minus_measured": {"volume": 0.3}, "vCPU_hours": 0.31, "longest_run": "The learned potentials MACE-MPA-0, PET-MAD, PET-OMat and PET-OMATPES, relaxation in each (29 atoms): 47 s on 4 vCPUs (AMD EPYC)", "time_is_shared_with": ["PET-MAD", "PET-OMat", "MACE-MPA-0"]}], "the local density approximation": [{"method": "LDA", "program": "our DFT code", "values": {"volume": 15.25, "a": 5.556, "c": 9.128}, "minus_measured": {"volume": -0.49, "a": -0.056, "c": -0.107}, "volume_above_measured_percent": -3.1, "vCPU_hours": 0.15, "longest_run": "Our DFT code, LDA single point (16 atoms, 486 k-points): 30 s on 4 vCPUs (AMD EPYC)"}], "GGAs": [{"method": "BLYP", "program": "our DFT code", "values": {"volume": 17.2, "a": 5.779, "c": 9.518}, "minus_measured": {"volume": 1.46, "a": 0.167, "c": 0.283}, "volume_above_measured_percent": 9.3, "vCPU_hours": 0.18, "longest_run": "Our DFT code, BLYP single point (16 atoms, 486 k-points): 29 s on 4 vCPUs (AMD EPYC)"}, {"method": "PBE", "program": "VASP 6.6.1", "values": {"volume": 16.34, "a": 5.684, "c": 9.343}, "minus_measured": {"volume": 0.6, "a": 0.072, "c": 0.108}, "volume_above_measured_percent": 3.8}, {"method": "PBE", "program": "our DFT code", "values": {"volume": 16.34, "a": 5.684, "c": 9.344}, "minus_measured": {"volume": 0.6, "a": 0.072, "c": 0.109}, "volume_above_measured_percent": 3.8, "vCPU_hours": 0.21, "longest_run": "Our DFT code, PBE single point (16 atoms, 486 k-points): 29 s on 4 vCPUs (AMD EPYC)"}, {"method": "PBEsol", "program": "our DFT code", "values": {"volume": 15.64, "a": 5.603, "c": 9.204}, "minus_measured": {"volume": -0.1, "a": -0.009, "c": -0.031}, "volume_above_measured_percent": -0.7, "vCPU_hours": 0.2, "longest_run": "Our DFT code, PBEsol single point (16 atoms, 486 k-points): 24 s on 4 vCPUs (AMD EPYC)"}, {"method": "PBEsol", "program": "VASP 6.6.1", "values": {"volume": 15.64, "a": 5.603, "c": 9.204}, "minus_measured": {"volume": -0.1, "a": -0.009, "c": -0.031}, "volume_above_measured_percent": -0.7}, {"method": "revPBE", "program": "our DFT code", "values": {"volume": 16.61, "a": 5.716, "c": 9.396}, "minus_measured": {"volume": 0.87, "a": 0.104, "c": 0.161}, "volume_above_measured_percent": 5.5, "vCPU_hours": 0.19, "longest_run": "Our DFT code, revPBE single point (16 atoms, 486 k-points): 26 s on 4 vCPUs (AMD EPYC)"}, {"method": "RPBE", "program": "our DFT code", "values": {"volume": 16.73, "a": 5.728, "c": 9.417}, "minus_measured": {"volume": 0.99, "a": 0.116, "c": 0.182}, "volume_above_measured_percent": 6.2, "vCPU_hours": 0.18, "longest_run": "Our DFT code, RPBE single point (16 atoms, 486 k-points): 27 s on 4 vCPUs (AMD EPYC)"}], "GGAs with dispersion forces": [{"method": "BEEF-vdW", "program": "VASP 6.6.1", "values": {"volume": 16.66, "a": 5.72, "c": 9.408}, "minus_measured": {"volume": 0.92, "a": 0.108, "c": 0.173}, "volume_above_measured_percent": 5.8}, {"method": "optB86b-vdW", "program": "VASP 6.6.1", "values": {"volume": 15.96, "a": 5.64, "c": 9.268}, "minus_measured": {"volume": 0.22, "a": 0.028, "c": 0.033}, "volume_above_measured_percent": 1.4}, {"method": "optB88-vdW", "program": "VASP 6.6.1", "values": {"volume": 16.28, "a": 5.678, "c": 9.332}, "minus_measured": {"volume": 0.54, "a": 0.066, "c": 0.097}, "volume_above_measured_percent": 3.4}, {"method": "PBE+D3", "program": "our DFT code", "values": {"volume": 15.74, "a": 5.614, "c": 9.226}, "minus_measured": {"volume": 0.0, "a": 0.002, "c": -0.009}, "volume_above_measured_percent": 0.0, "vCPU_hours": 0.2, "longest_run": "Our DFT code, PBE+D3 single point (16 atoms, 486 k-points): 29 s on 4 vCPUs (AMD EPYC)"}, {"method": "rev-vdW-DF2", "program": "VASP 6.6.1", "values": {"volume": 16.01, "a": 5.646, "c": 9.279}, "minus_measured": {"volume": 0.27, "a": 0.034, "c": 0.044}, "volume_above_measured_percent": 1.7}, {"method": "revPBE+D3", "program": "our DFT code", "values": {"volume": 15.46, "a": 5.581, "c": 9.169}, "minus_measured": {"volume": -0.28, "a": -0.031, "c": -0.066}, "volume_above_measured_percent": -1.8, "vCPU_hours": 0.2, "longest_run": "Our DFT code, revPBE+D3 single point (16 atoms, 486 k-points): 29 s on 4 vCPUs (AMD EPYC)"}, {"method": "rVV10", "program": "VASP 6.6.1", "values": {"volume": 16.74, "a": 5.732, "c": 9.416}, "minus_measured": {"volume": 1.0, "a": 0.12, "c": 0.181}, "volume_above_measured_percent": 6.3}, {"method": "vdW-DF-cx", "program": "VASP 6.6.1", "values": {"volume": 15.72, "a": 5.612, "c": 9.221}, "minus_measured": {"volume": -0.02, "a": 0.0, "c": -0.014}, "volume_above_measured_percent": -0.2}, {"method": "vdW-DF2", "program": "VASP 6.6.1", "values": {"volume": 17.79, "a": 5.845, "c": 9.622}, "minus_measured": {"volume": 2.05, "a": 0.233, "c": 0.387}, "volume_above_measured_percent": 13.0}, {"method": "vdW-DF3-opt2", "program": "VASP 6.6.1", "values": {"volume": 15.95, "a": 5.639, "c": 9.268}, "minus_measured": {"volume": 0.21, "a": 0.027, "c": 0.033}, "volume_above_measured_percent": 1.3}], "meta-GGAs": [{"method": "LAK", "program": "VASP 6.6.1", "values": {"volume": 17.0, "a": 5.759, "c": 9.47}, "minus_measured": {"volume": 1.26, "a": 0.147, "c": 0.235}, "volume_above_measured_percent": 8.0}, {"method": "MS2", "program": "VASP 6.6.1", "values": {"volume": 15.77, "a": 5.62, "c": 9.225}, "minus_measured": {"volume": 0.03, "a": 0.008, "c": -0.01}, "volume_above_measured_percent": 0.2}, {"method": "OFR2", "program": "VASP 6.6.1", "values": {"volume": 15.77, "a": 5.618, "c": 9.227}, "minus_measured": {"volume": 0.03, "a": 0.006, "c": -0.008}, "volume_above_measured_percent": 0.1}, {"method": "revTPSS", "program": "VASP 6.6.1", "values": {"volume": 15.71, "a": 5.612, "c": 9.217}, "minus_measured": {"volume": -0.03, "a": 0.0, "c": -0.018}, "volume_above_measured_percent": -0.2}, {"method": "r²SCAN", "program": "our DFT code", "values": {"volume": 16.0, "a": 5.643, "c": 9.282}, "minus_measured": {"volume": 0.26, "a": 0.031, "c": 0.047}, "volume_above_measured_percent": 1.6, "vCPU_hours": 0.22, "longest_run": "Our DFT code, r²SCAN single point (16 atoms, 486 k-points): 27 s on 4 vCPUs (AMD EPYC)"}, {"method": "r²SCAN", "program": "VASP 6.6.1", "values": {"volume": 16.01, "a": 5.646, "c": 9.279}, "minus_measured": {"volume": 0.27, "a": 0.034, "c": 0.044}, "volume_above_measured_percent": 1.7}, {"method": "r²SCAN", "program": "ABINIT 10.8.3", "values": {"volume": 16.07, "a": 5.653, "c": 9.293}, "minus_measured": {"volume": 0.33, "a": 0.041, "c": 0.058}, "volume_above_measured_percent": 2.1}, {"method": "r²SCAN+D3", "program": "our DFT code", "values": {"volume": 15.73, "a": 5.611, "c": 9.229}, "minus_measured": {"volume": -0.01, "a": -0.001, "c": -0.006}, "volume_above_measured_percent": -0.1, "vCPU_hours": 0.24, "longest_run": "Our DFT code, r²SCAN+D3 single point (16 atoms, 486 k-points): 33 s on 4 vCPUs (AMD EPYC)"}, {"method": "r²SCAN+D4", "program": "our DFT code", "values": {"volume": 15.89, "a": 5.63, "c": 9.261}, "minus_measured": {"volume": 0.15, "a": 0.018, "c": 0.026}, "volume_above_measured_percent": 0.9, "vCPU_hours": 0.27, "longest_run": "Our DFT code, r²SCAN+D4 single point (16 atoms, 486 k-points): 32 s on 4 vCPUs (AMD EPYC)"}, {"method": "r²SCAN+rVV10", "program": "our DFT code", "values": {"volume": 15.81, "a": 5.621, "c": 9.244}, "minus_measured": {"volume": 0.07, "a": 0.009, "c": 0.009}, "volume_above_measured_percent": 0.4, "vCPU_hours": 0.27, "longest_run": "Our DFT code, r²SCAN+rVV10 relaxation (16 atoms, 196 k-points, 6 steps): 21 s on 16 vCPUs (Intel Xeon)"}, {"method": "r²SCAN-L", "program": "VASP 6.6.1", "values": {"volume": 16.29, "a": 5.68, "c": 9.332}, "minus_measured": {"volume": 0.55, "a": 0.068, "c": 0.097}, "volume_above_measured_percent": 3.5}, {"method": "SCAN", "program": "VASP 6.6.1", "values": {"volume": 15.84, "a": 5.627, "c": 9.241}, "minus_measured": {"volume": 0.1, "a": 0.015, "c": 0.006}, "volume_above_measured_percent": 0.6}], "hybrid functionals": [{"method": "B3LYP", "program": "our DFT code", "values": {"volume": 16.67, "a": 5.714, "c": 9.432}, "minus_measured": {"volume": 0.93, "a": 0.102, "c": 0.197}, "volume_above_measured_percent": 5.9, "vCPU_hours": 7.0, "longest_run": "Our DFT code, B3LYP relaxation (16 atoms, 75 k-points, 6 steps): 14 min on 16 vCPUs (Intel Xeon)"}, {"method": "HSE06", "program": "our DFT code", "values": {"volume": 15.91, "a": 5.631, "c": 9.268}, "minus_measured": {"volume": 0.17, "a": 0.019, "c": 0.033}, "volume_above_measured_percent": 1.0, "vCPU_hours": 3.5, "longest_run": "Our DFT code, HSE06 relaxation (16 atoms, 75 k-points, 4 steps): 3.9 min on 16 vCPUs (AMD EPYC)"}, {"method": "HSE06", "program": "VASP 6.6.1", "values": {"volume": 15.92, "a": 5.632, "c": 9.27}, "minus_measured": {"volume": 0.18, "a": 0.02, "c": 0.035}, "volume_above_measured_percent": 1.1}, {"method": "HSE06+D3", "program": "our DFT code", "values": {"volume": 15.16, "a": 5.543, "c": 9.117}, "minus_measured": {"volume": -0.58, "a": -0.069, "c": -0.118}, "volume_above_measured_percent": -3.7, "vCPU_hours": 4.7, "longest_run": "Our DFT code, HSE06+D3 relaxation (16 atoms, 75 k-points, 5 steps): 5.2 min on 16 vCPUs (AMD EPYC)"}, {"method": "HSEsol", "program": "our DFT code", "values": {"volume": 15.47, "a": 5.58, "c": 9.181}, "minus_measured": {"volume": -0.27, "a": -0.032, "c": -0.054}, "volume_above_measured_percent": -1.7, "vCPU_hours": 4.4, "longest_run": "Our DFT code, HSEsol relaxation (16 atoms, 75 k-points, 5 steps): 4.0 min on 16 vCPUs (AMD EPYC)"}, {"method": "PBE0", "program": "our DFT code", "values": {"volume": 15.92, "a": 5.635, "c": 9.264}, "minus_measured": {"volume": 0.18, "a": 0.023, "c": 0.029}, "volume_above_measured_percent": 1.1, "vCPU_hours": 3.9, "longest_run": "Our DFT code, PBE0 relaxation (16 atoms, 75 k-points, 4 steps): 3.8 min on 16 vCPUs (AMD EPYC)"}, {"method": "r²SCAN0", "program": "our DFT code", "values": {"volume": 15.74, "a": 5.613, "c": 9.229}, "minus_measured": {"volume": 0.0, "a": 0.001, "c": -0.006}, "volume_above_measured_percent": 0.0, "vCPU_hours": 7.6, "longest_run": "Our DFT code, r²SCAN0 single point (16 atoms, 75 k-points, spin-polarised): 6.3 min on 32 vCPUs (AMD EPYC)"}, {"method": "r²SCANh", "program": "our DFT code", "values": {"volume": 15.89, "a": 5.632, "c": 9.254}, "minus_measured": {"volume": 0.15, "a": 0.02, "c": 0.019}, "volume_above_measured_percent": 0.9, "vCPU_hours": 2.5, "longest_run": "Our DFT code, r²SCANh relaxation (16 atoms, 75 k-points, 4 steps): 3.5 min on 16 vCPUs (AMD EPYC)"}]}, "without_a_value": [{"methods": ["AM05 in VASP"], "why": "It gave no result. The electrons did not reach self-consistency."}]}